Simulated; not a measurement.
{"formula": "PtHg2", "space_group": "P4/mmm", "property": "cell", "units": {"volume": "Å³ per atom", "a": "Å", "c": "Å"}, "notes": ["The measured volume is a single paper's, mostly at room temperature, and other papers' can differ from it by 1 or 2%.", "A calculated cell leaves out zero-point and thermal expansion, unless its method names them.", "The starting structure is a measured one from the Crystallography Open Database, with 3 atoms in the primitive cell.", "A method without structure_from relaxed the crystal itself. Its time sums all of its runs on this crystal, with any search of magnetic orders. A method with structure_from starts from that ground state, whose runs its time leaves out, and so does one with relaxed_again_from, which then relaxes the crystal by its own method. Runs on elements and free atoms, which many crystals share, are mostly left out too. Machines differ, so like runs' times can differ severalfold. K-points are counted before symmetry."], "measured": [{"quantity": "volume", "value": 21.33, "conditions": "at an unlisted temperature", "source": "Monatshefte für Chemie 84, 211, 1953; COD 1523216"}, {"quantity": "a", "value": 4.687, "conditions": "at an unlisted temperature", "source": "Monatshefte für Chemie 84, 211, 1953; COD 1523216"}, {"quantity": "c", "value": 2.913, "conditions": "at an unlisted temperature", "source": "Monatshefte für Chemie 84, 211, 1953; COD 1523216"}], "calculated": {"the local density approximation": [{"method": "LDA", "program": "our DFT code", "values": {"volume": 21.14, "a": 4.671, "c": 2.907}, "minus_measured": {"volume": -0.19, "a": -0.016, "c": -0.006}, "volume_above_measured_percent": -0.9, "vCPU_hours": 0.067, "longest_run": "Our DFT code, LDA relaxation (3 atoms, 3,136 k-points, 5 steps): 25 s on 4 vCPUs (AMD EPYC)"}], "GGAs": [{"method": "AM05", "program": "VASP 6.6.1", "values": {"volume": 21.82, "a": 4.734, "c": 2.922}, "minus_measured": {"volume": 0.49, "a": 0.047, "c": 0.009}, "volume_above_measured_percent": 2.3}, {"method": "BLYP", "program": "our DFT code", "values": {"volume": 25.12, "a": 4.98, "c": 3.039}, "minus_measured": {"volume": 3.79, "a": 0.293, "c": 0.126}, "volume_above_measured_percent": 17.8, "vCPU_hours": 0.07, "longest_run": "Our DFT code, BLYP relaxation (3 atoms, 2,816 k-points, 5 steps): 27 s on 4 vCPUs (AMD EPYC)"}, {"method": "PBE", "program": "our DFT code", "values": {"volume": 23.12, "a": 4.831, "c": 2.972}, "minus_measured": {"volume": 1.79, "a": 0.144, "c": 0.059}, "volume_above_measured_percent": 8.4, "vCPU_hours": 0.097, "longest_run": "Our DFT code, PBE relaxation (3 atoms, 2,940 k-points, 5 steps): 44 s on 4 vCPUs (Intel Xeon)"}, {"method": "PBEsol", "program": "our DFT code", "values": {"volume": 21.78, "a": 4.725, "c": 2.927}, "minus_measured": {"volume": 0.45, "a": 0.038, "c": 0.014}, "volume_above_measured_percent": 2.1, "vCPU_hours": 0.063, "longest_run": "Our DFT code, PBEsol relaxation (3 atoms, 3,136 k-points, 5 steps): 27 s on 4 vCPUs (AMD EPYC)"}, {"method": "revPBE", "program": "our DFT code", "values": {"volume": 23.72, "a": 4.881, "c": 2.988}, "minus_measured": {"volume": 2.39, "a": 0.194, "c": 0.075}, "volume_above_measured_percent": 11.2, "vCPU_hours": 0.094, "longest_run": "Our DFT code, revPBE relaxation (3 atoms, 2,940 k-points, 5 steps): 53 s on 4 vCPUs (Intel Xeon)"}, {"method": "RPBE", "program": "our DFT code", "values": {"volume": 23.97, "a": 4.901, "c": 2.994}, "minus_measured": {"volume": 2.64, "a": 0.214, "c": 0.081}, "volume_above_measured_percent": 12.4, "vCPU_hours": 0.062, "longest_run": "Our DFT code, RPBE relaxation (3 atoms, 2,940 k-points, 5 steps): 26 s on 4 vCPUs (AMD EPYC)"}], "GGAs with dispersion forces": [{"method": "BEEF-vdW", "program": "VASP 6.6.1", "values": {"volume": 24.11, "a": 4.893, "c": 3.021}, "minus_measured": {"volume": 2.78, "a": 0.206, "c": 0.108}, "volume_above_measured_percent": 13.0}, {"method": "optB86b-vdW", "program": "VASP 6.6.1", "values": {"volume": 22.4, "a": 4.764, "c": 2.962}, "minus_measured": {"volume": 1.07, "a": 0.077, "c": 0.049}, "volume_above_measured_percent": 5.0}, {"method": "optB88-vdW", "program": "VASP 6.6.1", "values": {"volume": 23.04, "a": 4.811, "c": 2.987}, "minus_measured": {"volume": 1.71, "a": 0.124, "c": 0.074}, "volume_above_measured_percent": 8.0}, {"method": "PBE+D3", "program": "our DFT code", "values": {"volume": 22.2, "a": 4.744, "c": 2.959}, "minus_measured": {"volume": 0.87, "a": 0.057, "c": 0.046}, "volume_above_measured_percent": 4.1, "vCPU_hours": 0.079, "longest_run": "Our DFT code, PBE+D3 relaxation (3 atoms, 3,000 k-points, 5 steps): 26 s on 4 vCPUs (AMD EPYC)"}, {"method": "rev-vdW-DF2", "program": "VASP 6.6.1", "values": {"volume": 22.53, "a": 4.773, "c": 2.966}, "minus_measured": {"volume": 1.2, "a": 0.086, "c": 0.053}, "volume_above_measured_percent": 5.6}, {"method": "revPBE+D3", "program": "our DFT code", "values": {"volume": 21.91, "a": 4.712, "c": 2.961}, "minus_measured": {"volume": 0.58, "a": 0.025, "c": 0.048}, "volume_above_measured_percent": 2.7, "vCPU_hours": 0.092, "longest_run": "Our DFT code, revPBE+D3 relaxation (3 atoms, 3,168 k-points, 5 steps): 30 s on 4 vCPUs (AMD EPYC)"}, {"method": "rVV10", "program": "VASP 6.6.1", "values": {"volume": 23.73, "a": 4.853, "c": 3.023}, "minus_measured": {"volume": 2.4, "a": 0.166, "c": 0.11}, "volume_above_measured_percent": 11.2}, {"method": "vdW-DF-cx", "program": "VASP 6.6.1", "values": {"volume": 21.98, "a": 4.733, "c": 2.944}, "minus_measured": {"volume": 0.65, "a": 0.046, "c": 0.031}, "volume_above_measured_percent": 3.0}, {"method": "vdW-DF2", "program": "VASP 6.6.1", "values": {"volume": 26.39, "a": 5.046, "c": 3.11}, "minus_measured": {"volume": 5.06, "a": 0.359, "c": 0.197}, "volume_above_measured_percent": 23.7}, {"method": "vdW-DF3-opt2", "program": "VASP 6.6.1", "values": {"volume": 22.42, "a": 4.765, "c": 2.963}, "minus_measured": {"volume": 1.09, "a": 0.078, "c": 0.05}, "volume_above_measured_percent": 5.1}], "meta-GGAs": [{"method": "LAK", "program": "VASP 6.6.1", "values": {"volume": 24.58, "a": 4.926, "c": 3.039}, "minus_measured": {"volume": 3.25, "a": 0.239, "c": 0.126}, "volume_above_measured_percent": 15.2}, {"method": "MS2", "program": "VASP 6.6.1", "values": {"volume": 21.66, "a": 4.716, "c": 2.922}, "minus_measured": {"volume": 0.33, "a": 0.029, "c": 0.009}, "volume_above_measured_percent": 1.5}, {"method": "OFR2", "program": "VASP 6.6.1", "values": {"volume": 21.91, "a": 4.734, "c": 2.933}, "minus_measured": {"volume": 0.58, "a": 0.047, "c": 0.02}, "volume_above_measured_percent": 2.7}, {"method": "revTPSS", "program": "VASP 6.6.1", "values": {"volume": 21.82, "a": 4.727, "c": 2.93}, "minus_measured": {"volume": 0.49, "a": 0.04, "c": 0.017}, "volume_above_measured_percent": 2.3}, {"method": "r²SCAN", "program": "our DFT code", "values": {"volume": 22.34, "a": 4.765, "c": 2.951}, "minus_measured": {"volume": 1.01, "a": 0.078, "c": 0.038}, "volume_above_measured_percent": 4.7, "vCPU_hours": 0.18, "longest_run": "Our DFT code, r²SCAN relaxation (3 atoms, 576 k-points, 5 steps): 39 s on 4 vCPUs (Intel Xeon)"}, {"method": "r²SCAN", "program": "VASP 6.6.1", "values": {"volume": 22.33, "a": 4.765, "c": 2.951}, "minus_measured": {"volume": 1.0, "a": 0.078, "c": 0.038}, "volume_above_measured_percent": 4.7}, {"method": "r²SCAN+D3", "program": "our DFT code", "values": {"volume": 21.96, "a": 4.729, "c": 2.946}, "minus_measured": {"volume": 0.63, "a": 0.042, "c": 0.033}, "volume_above_measured_percent": 3.0, "vCPU_hours": 0.11, "longest_run": "Our DFT code, r²SCAN+D3 relaxation (3 atoms, 576 k-points, 5 steps): 15 s on 4 vCPUs (AMD EPYC)"}, {"method": "r²SCAN+D4", "program": "our DFT code", "values": {"volume": 22.08, "a": 4.741, "c": 2.948}, "minus_measured": {"volume": 0.75, "a": 0.054, "c": 0.035}, "volume_above_measured_percent": 3.5, "vCPU_hours": 0.19, "longest_run": "Our DFT code, r²SCAN+D4 relaxation (3 atoms, 576 k-points, 5 steps): 44 s on 4 vCPUs (Intel Xeon)"}, {"method": "r²SCAN+rVV10", "program": "our DFT code", "values": {"volume": 21.92, "a": 4.725, "c": 2.946}, "minus_measured": {"volume": 0.59, "a": 0.038, "c": 0.033}, "volume_above_measured_percent": 2.7, "vCPU_hours": 0.21, "longest_run": "Our DFT code, r²SCAN+rVV10 single point with density of states (3 atoms, 2,662 k-points): 25 s on 4 vCPUs (Intel Xeon)"}, {"method": "SCAN", "program": "VASP 6.6.1", "values": {"volume": 21.88, "a": 4.736, "c": 2.925}, "minus_measured": {"volume": 0.55, "a": 0.049, "c": 0.012}, "volume_above_measured_percent": 2.6}], "hybrid functionals": [{"method": "B3LYP", "program": "our DFT code", "values": {"volume": 23.96, "a": 4.885, "c": 3.012}, "minus_measured": {"volume": 2.63, "a": 0.198, "c": 0.099}, "volume_above_measured_percent": 12.3, "vCPU_hours": 2.7, "longest_run": "Our DFT code, B3LYP single point (3 atoms, 539 k-points, spin-polarised): 3.9 min on 16 vCPUs (Intel Xeon)"}, {"method": "HSE06", "program": "our DFT code", "values": {"volume": 22.32, "a": 4.759, "c": 2.956}, "minus_measured": {"volume": 0.99, "a": 0.072, "c": 0.043}, "volume_above_measured_percent": 4.6, "vCPU_hours": 2.1, "longest_run": "Our DFT code, HSE06 relaxation (3 atoms, 539 k-points, 4 steps): 4.7 min on 16 vCPUs (Intel Xeon)"}, {"method": "HSE06+D3", "program": "our DFT code", "values": {"volume": 21.28, "a": 4.661, "c": 2.938}, "minus_measured": {"volume": -0.05, "a": -0.026, "c": 0.025}, "volume_above_measured_percent": -0.3, "vCPU_hours": 1.3, "longest_run": "Our DFT code, HSE06+D3 relaxation (3 atoms, 539 k-points, 5 steps): 2.2 min on 16 vCPUs (AMD EPYC)"}, {"method": "HSEsol", "program": "our DFT code", "values": {"volume": 21.55, "a": 4.697, "c": 2.93}, "minus_measured": {"volume": 0.22, "a": 0.01, "c": 0.017}, "volume_above_measured_percent": 1.0, "vCPU_hours": 1.6, "longest_run": "Our DFT code, HSEsol relaxation (3 atoms, 539 k-points, 5 steps): 2.5 min on 16 vCPUs (Intel Xeon)"}, {"method": "PBE0", "program": "our DFT code", "values": {"volume": 22.31, "a": 4.755, "c": 2.96}, "minus_measured": {"volume": 0.98, "a": 0.068, "c": 0.047}, "volume_above_measured_percent": 4.6, "vCPU_hours": 1.4, "longest_run": "Our DFT code, PBE0 relaxation (3 atoms, 539 k-points, 4 steps): 2.6 min on 16 vCPUs (AMD EPYC)"}, {"method": "r²SCAN0", "program": "our DFT code", "values": {"volume": 21.93, "a": 4.724, "c": 2.948}, "minus_measured": {"volume": 0.6, "a": 0.037, "c": 0.035}, "volume_above_measured_percent": 2.8, "vCPU_hours": 2.0, "longest_run": "Our DFT code, r²SCAN0 single point (3 atoms, 539 k-points, spin-polarised): 2.8 min on 16 vCPUs (Intel Xeon)"}, {"method": "r²SCANh", "program": "our DFT code", "values": {"volume": 22.14, "a": 4.742, "c": 2.953}, "minus_measured": {"volume": 0.81, "a": 0.055, "c": 0.04}, "volume_above_measured_percent": 3.8, "vCPU_hours": 1.2, "longest_run": "Our DFT code, r²SCANh relaxation (3 atoms, 539 k-points, 5 steps): 83 s on 16 vCPUs (AMD EPYC)"}]}}